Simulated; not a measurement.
{"formula": "Ca3Cr2Si3O12", "space_group": "Ia-3d", "property": "thermal expansion", "units": {"linear thermal expansion": "10⁻⁶/K"}, "notes": ["The starting structure is a measured one from the Crystallography Open Database, with 80 atoms in the primitive cell.", "The ground states with a U are in r²SCAN+U (U = 1 eV on Cr).", "Each ground state has the lowest of a few collinear magnetic orders, which needn't be the real crystal's.", "A method without structure_from relaxed the crystal itself. Its time sums all of its runs on this crystal, with any search of magnetic orders. A method with structure_from starts from that ground state, whose runs its time leaves out, and so does one with relaxed_again_from, which then relaxes the crystal by its own method. Runs on elements and free atoms, which many crystals share, are mostly left out too. Machines differ, so like runs' times can differ severalfold. K-points are counted before symmetry."], "measured": [{"quantity": "linear thermal expansion", "value": 7.9, "conditions": "give or take 0.7, at 300 K, by x-ray diffraction under pressure, on a polycrystal", "source": "Gréaux and Yamada, Comptes Rendus Géoscience, 2019"}], "calculated": {"learned potentials": [{"method": "PET-OMat, quasi-harmonic to first order, on a structure that the potential relaxed and DFT didn't, at 300 K", "program": "the learned potential PET-OMat", "relaxed_again_from": "r²SCAN+U", "calculation": "quasi-harmonic phonons in a learned potential", "notes": ["This first-order formula was chosen here over the full quasi-harmonic one because it matched measured expansions better, and this crystal may have been among those compared."], "values": {"linear thermal expansion": 8.43}, "minus_measured": {"linear thermal expansion": 0.53}, "vCPU_hours": 0.59, "longest_run": "The learned potential PET-OMat, relaxation, and quasi-harmonic phonons in supercells (80-atom unit cell): 2.1 min on 16 vCPUs (Intel Xeon)"}], "GGAs": [{"method": "PBEsol, quasi-harmonic to first order, at 300 K, on the crystal relaxed again in that", "program": "The DFT code; the learned potential PET-OMat", "relaxed_again_from": "r²SCAN+U", "calculation": "quasi-harmonic phonons", "magnetic_order_of_its_ground_state": "antiferromagnetic", "notes": ["Learned potentials only chose its wavevectors and screened its stability.", "This first-order formula was chosen here over the full quasi-harmonic one because it matched measured expansions better, and this crystal may have been among those compared."], "values": {"linear thermal expansion": 7.33}, "minus_measured": {"linear thermal expansion": -0.57}, "vCPU_hours": 10, "longest_run": "PBEsol single point (160 atoms, 16 k-points, spin-polarised): 3.0 min on 16 vCPUs (AMD EPYC)"}], "functionals with a Hubbard U": [{"method": "r²SCAN+U, quasi-harmonic to first order, at 300 K", "program": "The DFT code; the learned potential PET-OMat", "structure_from": "r²SCAN+U", "calculation": "quasi-harmonic phonons", "magnetic_order_of_its_ground_state": "antiferromagnetic", "notes": ["Learned potentials only chose its wavevectors and screened its stability.", "This first-order formula was chosen here over the full quasi-harmonic one because it matched measured expansions better, and this crystal may have been among those compared."], "values": {"linear thermal expansion": 6.78}, "minus_measured": {"linear thermal expansion": -1.12}, "vCPU_hours": 9.4, "longest_run": "r²SCAN+U single point (160 atoms, 8 k-points, spin-polarised): 3.0 min on 16 vCPUs (AMD EPYC)"}]}, "without_a_value": [{"methods": ["quasi-harmonic phonons in a learned potential (potential: PET-MAD)"], "why": "Our set-up doesn't run it: PET-MAD learned from calculations without spin."}, {"methods": ["quasi-harmonic phonons in a learned potential (potential: PET-OMAD)"], "why": "Our set-up doesn't run it: PET-OMAD learned from calculations without spin."}]}